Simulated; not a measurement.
{"formula": "MgB2", "space_group": "P6/mmm", "property": "cell", "units": {"volume": "Å³ per atom", "a": "Å", "c": "Å"}, "notes": ["The measured volume is a single paper's, mostly at room temperature, and other papers' can differ from it by 1 or 2%.", "A calculated cell leaves out zero-point and thermal expansion, unless its method names them.", "The starting structure is a measured one from the Crystallography Open Database, with 3 atoms in the primitive cell.", "A method without structure_from relaxed the crystal itself. Its time sums all of its runs on this crystal, with any search of magnetic orders. A method with structure_from starts from that ground state, whose runs its time leaves out, and so does one with relaxed_again_from, which then relaxes the crystal by its own method. Runs on elements and free atoms, which many crystals share, are mostly left out too. Machines differ, so like runs' times can differ severalfold. K-points are counted before symmetry."], "measured": [{"quantity": "volume", "value": 9.68, "conditions": "at an unlisted temperature", "source": "J. Appl. Chem. USSR, engl. trans. 44, 970, 1971; COD 1000026"}, {"quantity": "a", "value": 3.085, "conditions": "at an unlisted temperature", "source": "J. Appl. Chem. USSR, engl. trans. 44, 970, 1971; COD 1000026"}, {"quantity": "c", "value": 3.523, "conditions": "at an unlisted temperature", "source": "J. Appl. Chem. USSR, engl. trans. 44, 970, 1971; COD 1000026"}], "calculated": {"learned potentials": [{"method": "MACE-MPA-0 (a learned potential that was trained on PBE), at its own relaxed structure and not DFT's", "program": "UPET 0.3.1; MACE 0.3.16; ASE 3.30", "calculation": "a look by learned potentials", "values": {"volume": 9.46}, "minus_measured": {"volume": -0.22}, "vCPU_hours": 0.28, "longest_run": "The learned potentials MACE-MPA-0, PET-MAD, PET-OMat and PET-OMATPES, relaxation in each (32 atoms): 46 s on 4 vCPUs (AMD EPYC)", "time_is_shared_with": ["PET-MAD", "PET-OMATPES", "PET-OMat"]}, {"method": "PET-MAD (a learned potential that was trained on r²SCAN), at its own relaxed structure and not DFT's", "program": "UPET 0.3.1; MACE 0.3.16; ASE 3.30", "calculation": "a look by learned potentials", "values": {"volume": 9.37}, "minus_measured": {"volume": -0.31}, "vCPU_hours": 0.28, "longest_run": "The learned potentials MACE-MPA-0, PET-MAD, PET-OMat and PET-OMATPES, relaxation in each (32 atoms): 46 s on 4 vCPUs (AMD EPYC)", "time_is_shared_with": ["PET-OMATPES", "PET-OMat", "MACE-MPA-0"]}, {"method": "PET-OMat (a learned potential that was trained on PBE), at its own relaxed structure and not DFT's", "program": "UPET 0.3.1; MACE 0.3.16; ASE 3.30", "calculation": "a look by learned potentials", "values": {"volume": 9.62}, "minus_measured": {"volume": -0.06}, "vCPU_hours": 0.28, "longest_run": "The learned potentials MACE-MPA-0, PET-MAD, PET-OMat and PET-OMATPES, relaxation in each (32 atoms): 46 s on 4 vCPUs (AMD EPYC)", "time_is_shared_with": ["PET-MAD", "PET-OMATPES", "MACE-MPA-0"]}, {"method": "PET-OMATPES (a learned potential that was trained on r²SCAN), at its own relaxed structure and not DFT's", "program": "UPET 0.3.1; MACE 0.3.16; ASE 3.30", "calculation": "a look by learned potentials", "values": {"volume": 9.54}, "minus_measured": {"volume": -0.14}, "vCPU_hours": 0.28, "longest_run": "The learned potentials MACE-MPA-0, PET-MAD, PET-OMat and PET-OMATPES, relaxation in each (32 atoms): 46 s on 4 vCPUs (AMD EPYC)", "time_is_shared_with": ["PET-MAD", "PET-OMat", "MACE-MPA-0"]}], "the local density approximation": [{"method": "LDA", "program": "our DFT code", "values": {"volume": 9.19, "a": 3.035, "c": 3.455}, "minus_measured": {"volume": -0.49, "a": -0.05, "c": -0.068}, "volume_above_measured_percent": -5.0, "vCPU_hours": 0.036, "longest_run": "Our DFT code, LDA relaxation (3 atoms, 9,196 k-points, 4 steps): 24 s on 4 vCPUs (Intel Xeon)"}], "GGAs": [{"method": "AM05", "program": "VASP 6.6.1", "values": {"volume": 9.47, "a": 3.064, "c": 3.493}, "minus_measured": {"volume": -0.21, "a": -0.021, "c": -0.03}, "volume_above_measured_percent": -2.2}, {"method": "BLYP", "program": "our DFT code", "values": {"volume": 9.76, "a": 3.083, "c": 3.559}, "minus_measured": {"volume": 0.08, "a": -0.002, "c": 0.036}, "volume_above_measured_percent": 0.9, "vCPU_hours": 0.042, "longest_run": "Our DFT code, BLYP relaxation (3 atoms, 9,196 k-points, 5 steps): 30 s on 4 vCPUs (Intel Xeon)"}, {"method": "PBE", "program": "VASP 6.6.1", "values": {"volume": 9.62, "a": 3.075, "c": 3.523}, "minus_measured": {"volume": -0.06, "a": -0.01, "c": 0.0}, "volume_above_measured_percent": -0.6}, {"method": "PBE", "program": "our DFT code", "values": {"volume": 9.62, "a": 3.074, "c": 3.526}, "minus_measured": {"volume": -0.06, "a": -0.011, "c": 0.003}, "volume_above_measured_percent": -0.6, "vCPU_hours": 0.027, "longest_run": "Our DFT code, PBE relaxation (3 atoms, 9,196 k-points, 5 steps): 13 s on 4 vCPUs (Intel Xeon)"}, {"method": "PBEsol", "program": "our DFT code", "values": {"volume": 9.48, "a": 3.063, "c": 3.499}, "minus_measured": {"volume": -0.2, "a": -0.022, "c": -0.024}, "volume_above_measured_percent": -2.1, "vCPU_hours": 0.026, "longest_run": "Our DFT code, PBEsol relaxation (3 atoms, 9,196 k-points, 5 steps): 9 s on 4 vCPUs (Intel Xeon)"}, {"method": "PBEsol", "program": "VASP 6.6.1", "values": {"volume": 9.48, "a": 3.065, "c": 3.496}, "minus_measured": {"volume": -0.2, "a": -0.02, "c": -0.027}, "volume_above_measured_percent": -2.1}, {"method": "revPBE", "program": "our DFT code", "values": {"volume": 9.8, "a": 3.092, "c": 3.55}, "minus_measured": {"volume": 0.12, "a": 0.007, "c": 0.027}, "volume_above_measured_percent": 1.2, "vCPU_hours": 0.027, "longest_run": "Our DFT code, revPBE relaxation (3 atoms, 8,379 k-points, 5 steps): 11 s on 4 vCPUs (Intel Xeon)"}, {"method": "RPBE", "program": "our DFT code", "values": {"volume": 9.84, "a": 3.096, "c": 3.557}, "minus_measured": {"volume": 0.16, "a": 0.011, "c": 0.034}, "volume_above_measured_percent": 1.7, "vCPU_hours": 0.022, "longest_run": "Our DFT code, RPBE relaxation (3 atoms, 8,379 k-points, 5 steps): 10 s on 4 vCPUs (Intel Xeon)"}, {"method": "PBEsol, at 300 K with vibrations, on the crystal relaxed again in that", "program": "Our DFT code; the learned potential PET-OMAD; the learned potential PET-MAD; the learned potential PET-OMat", "relaxed_again_from": "r²SCAN", "calculation": "quasi-harmonic phonons", "notes": ["Learned potentials only chose its wavevectors and screened its stability."], "values": {"volume": 9.63}, "details": {"volume": "and 9.48 without them"}, "minus_measured": {"volume": -0.05}, "vCPU_hours": 1.1, "longest_run": "Our DFT code, PBEsol single point (18 atoms, 160 k-points): 42 s on 4 vCPUs (Intel Xeon)"}], "GGAs with dispersion forces": [{"method": "BEEF-vdW", "program": "VASP 6.6.1", "values": {"volume": 9.65, "a": 3.079, "c": 3.525}, "minus_measured": {"volume": -0.03, "a": -0.006, "c": 0.002}, "volume_above_measured_percent": -0.3}, {"method": "optB86b-vdW", "program": "VASP 6.6.1", "values": {"volume": 9.57, "a": 3.076, "c": 3.506}, "minus_measured": {"volume": -0.11, "a": -0.009, "c": -0.017}, "volume_above_measured_percent": -1.1}, {"method": "optB88-vdW", "program": "VASP 6.6.1", "values": {"volume": 9.58, "a": 3.074, "c": 3.512}, "minus_measured": {"volume": -0.1, "a": -0.011, "c": -0.011}, "volume_above_measured_percent": -1.0}, {"method": "PBE+D3", "program": "our DFT code", "values": {"volume": 9.3, "a": 3.047, "c": 3.469}, "minus_measured": {"volume": -0.38, "a": -0.038, "c": -0.054}, "volume_above_measured_percent": -3.9, "vCPU_hours": 0.03, "longest_run": "Our DFT code, PBE+D3 relaxation (3 atoms, 9,196 k-points, 5 steps): 17 s on 4 vCPUs (Intel Xeon)"}, {"method": "rev-vdW-DF2", "program": "VASP 6.6.1", "values": {"volume": 9.55, "a": 3.072, "c": 3.506}, "minus_measured": {"volume": -0.13, "a": -0.013, "c": -0.017}, "volume_above_measured_percent": -1.3}, {"method": "revPBE+D3", "program": "our DFT code", "values": {"volume": 9.16, "a": 3.036, "c": 3.443}, "minus_measured": {"volume": -0.52, "a": -0.049, "c": -0.08}, "volume_above_measured_percent": -5.3, "vCPU_hours": 0.039, "longest_run": "Our DFT code, revPBE+D3 relaxation (3 atoms, 9,196 k-points, 4 steps): 24 s on 4 vCPUs (Intel Xeon)"}, {"method": "rVV10", "program": "VASP 6.6.1", "values": {"volume": 9.6, "a": 3.076, "c": 3.517}, "minus_measured": {"volume": -0.08, "a": -0.009, "c": -0.006}, "volume_above_measured_percent": -0.8}, {"method": "vdW-DF-cx", "program": "VASP 6.6.1", "values": {"volume": 9.62, "a": 3.081, "c": 3.51}, "minus_measured": {"volume": -0.06, "a": -0.004, "c": -0.013}, "volume_above_measured_percent": -0.6}, {"method": "vdW-DF2", "program": "VASP 6.6.1", "values": {"volume": 9.75, "a": 3.085, "c": 3.547}, "minus_measured": {"volume": 0.07, "a": 0.0, "c": 0.024}, "volume_above_measured_percent": 0.7}, {"method": "vdW-DF3-opt2", "program": "VASP 6.6.1", "values": {"volume": 9.51, "a": 3.068, "c": 3.499}, "minus_measured": {"volume": -0.17, "a": -0.017, "c": -0.024}, "volume_above_measured_percent": -1.8}], "meta-GGAs": [{"method": "LAK", "program": "VASP 6.6.1", "values": {"volume": 9.46, "a": 3.068, "c": 3.482}, "minus_measured": {"volume": -0.22, "a": -0.017, "c": -0.041}, "volume_above_measured_percent": -2.3}, {"method": "MS2", "program": "VASP 6.6.1", "values": {"volume": 9.46, "a": 3.066, "c": 3.486}, "minus_measured": {"volume": -0.22, "a": -0.019, "c": -0.037}, "volume_above_measured_percent": -2.3}, {"method": "revTPSS", "program": "VASP 6.6.1", "values": {"volume": 9.51, "a": 3.068, "c": 3.499}, "minus_measured": {"volume": -0.17, "a": -0.017, "c": -0.024}, "volume_above_measured_percent": -1.8}, {"method": "r²SCAN", "program": "our DFT code", "values": {"volume": 9.55, "a": 3.068, "c": 3.514}, "minus_measured": {"volume": -0.13, "a": -0.017, "c": -0.009}, "volume_above_measured_percent": -1.4, "vCPU_hours": 0.15, "longest_run": "Our DFT code, r²SCAN relaxation (3 atoms, 9,196 k-points, 5 steps): 31 s on 16 vCPUs (Intel Xeon)"}, {"method": "r²SCAN", "program": "VASP 6.6.1", "values": {"volume": 9.51, "a": 3.067, "c": 3.502}, "minus_measured": {"volume": -0.17, "a": -0.018, "c": -0.021}, "volume_above_measured_percent": -1.8}, {"method": "r²SCAN", "program": "ABINIT 10.8.3", "values": {"volume": 9.57, "a": 3.071, "c": 3.516}, "minus_measured": {"volume": -0.11, "a": -0.014, "c": -0.007}, "volume_above_measured_percent": -1.1}, {"method": "r²SCAN+D3", "program": "our DFT code", "values": {"volume": 9.4, "a": 3.055, "c": 3.488}, "minus_measured": {"volume": -0.28, "a": -0.03, "c": -0.035}, "volume_above_measured_percent": -2.9, "vCPU_hours": 0.062, "longest_run": "Our DFT code, r²SCAN+D3 relaxation (3 atoms, 9,196 k-points, 5 steps): 44 s on 4 vCPUs (Intel Xeon)"}, {"method": "r²SCAN+D4", "program": "our DFT code", "values": {"volume": 9.44, "a": 3.06, "c": 3.494}, "minus_measured": {"volume": -0.24, "a": -0.025, "c": -0.029}, "volume_above_measured_percent": -2.4, "vCPU_hours": 0.034, "longest_run": "Our DFT code, r²SCAN+D4 relaxation (3 atoms, 9,196 k-points, 5 steps): 19 s on 4 vCPUs (Intel Xeon)"}, {"method": "r²SCAN+rVV10", "program": "our DFT code", "values": {"volume": 9.52, "a": 3.066, "c": 3.506}, "minus_measured": {"volume": -0.16, "a": -0.019, "c": -0.017}, "volume_above_measured_percent": -1.7, "vCPU_hours": 0.087, "longest_run": "Our DFT code, r²SCAN+rVV10 relaxation (3 atoms, 9,196 k-points, 5 steps): 15 s on 16 vCPUs (Intel Xeon)"}, {"method": "r²SCAN-L", "program": "VASP 6.6.1", "values": {"volume": 9.44, "a": 3.063, "c": 3.485}, "minus_measured": {"volume": -0.24, "a": -0.022, "c": -0.038}, "volume_above_measured_percent": -2.5}, {"method": "SCAN", "program": "VASP 6.6.1", "values": {"volume": 9.45, "a": 3.062, "c": 3.491}, "minus_measured": {"volume": -0.23, "a": -0.023, "c": -0.032}, "volume_above_measured_percent": -2.4}, {"method": "r²SCAN, at 300 K with vibrations", "program": "Our DFT code; the learned potential PET-OMAD; the learned potential PET-MAD; the learned potential PET-OMat", "structure_from": "r²SCAN", "calculation": "quasi-harmonic phonons", "notes": ["Learned potentials only chose its wavevectors and screened its stability."], "values": {"volume": 9.7}, "details": {"volume": "and 9.55 without them"}, "minus_measured": {"volume": 0.02}, "vCPU_hours": 2.7, "longest_run": "Our DFT code, r²SCAN single point (12 atoms, 270 k-points): 23 s on 16 vCPUs (Intel Xeon)"}], "hybrid functionals": [{"method": "B3LYP", "program": "our DFT code", "values": {"volume": 9.61, "a": 3.077, "c": 3.514}, "minus_measured": {"volume": -0.07, "a": -0.008, "c": -0.009}, "volume_above_measured_percent": -0.8, "vCPU_hours": 0.57, "longest_run": "Our DFT code, B3LYP relaxation (3 atoms, 900 k-points, 5 steps): 95 s on 16 vCPUs (Intel Xeon)"}, {"method": "HSE06", "program": "our DFT code", "values": {"volume": 9.52, "a": 3.072, "c": 3.494}, "minus_measured": {"volume": -0.16, "a": -0.013, "c": -0.029}, "volume_above_measured_percent": -1.6, "vCPU_hours": 0.54, "longest_run": "Our DFT code, HSE06 relaxation (3 atoms, 900 k-points, 4 steps): 88 s on 16 vCPUs (Intel Xeon)"}, {"method": "HSE06", "program": "VASP 6.6.1", "values": {"volume": 9.5, "a": 3.075, "c": 3.479}, "minus_measured": {"volume": -0.18, "a": -0.01, "c": -0.044}, "volume_above_measured_percent": -1.9}, {"method": "HSE06+D3", "program": "our DFT code", "values": {"volume": 9.17, "a": 3.041, "c": 3.433}, "minus_measured": {"volume": -0.51, "a": -0.044, "c": -0.09}, "volume_above_measured_percent": -5.3, "vCPU_hours": 0.31, "longest_run": "Our DFT code, HSE06+D3 relaxation (3 atoms, 900 k-points, 5 steps): 50 s on 16 vCPUs (Intel Xeon)"}, {"method": "HSEsol", "program": "our DFT code", "values": {"volume": 9.41, "a": 3.063, "c": 3.475}, "minus_measured": {"volume": -0.27, "a": -0.022, "c": -0.048}, "volume_above_measured_percent": -2.7, "vCPU_hours": 0.34, "longest_run": "Our DFT code, HSEsol relaxation (3 atoms, 900 k-points, 5 steps): 42 s on 16 vCPUs (Intel Xeon)"}, {"method": "PBE0", "program": "our DFT code", "values": {"volume": 9.52, "a": 3.074, "c": 3.49}, "minus_measured": {"volume": -0.16, "a": -0.011, "c": -0.033}, "volume_above_measured_percent": -1.6, "vCPU_hours": 0.34, "longest_run": "Our DFT code, PBE0 relaxation (3 atoms, 900 k-points, 4 steps): 42 s on 16 vCPUs (Intel Xeon)"}, {"method": "r²SCAN0", "program": "our DFT code", "values": {"volume": 9.48, "a": 3.07, "c": 3.485}, "minus_measured": {"volume": -0.2, "a": -0.015, "c": -0.038}, "volume_above_measured_percent": -2.0, "vCPU_hours": 0.33, "longest_run": "Our DFT code, r²SCAN0 relaxation (3 atoms, 900 k-points, 5 steps): 40 s on 16 vCPUs (Intel Xeon)"}, {"method": "r²SCANh", "program": "our DFT code", "values": {"volume": 9.51, "a": 3.074, "c": 3.487}, "minus_measured": {"volume": -0.17, "a": -0.011, "c": -0.036}, "volume_above_measured_percent": -1.8, "vCPU_hours": 0.27, "longest_run": "Our DFT code, r²SCAN relaxation (3 atoms, 9,196 k-points, 5 steps): 31 s on 16 vCPUs (Intel Xeon)"}]}, "without_a_value": [{"methods": ["OFR2 in VASP"], "why": "Our set-up doesn't run it."}, {"methods": ["AFQMC on the volume, on r²SCAN in our DFT code"], "why": "Our set-up doesn't run it: As it's set up here, AFQMC walks closed shells at one k-point, so it takes only an insulator without moments, and this crystal isn't one."}]}